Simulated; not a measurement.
{"formula": "Cs", "space_group": "Im-3m", "property": "sound and Debye temperature", "units": {"Debye temperature": "K"}, "notes": ["The starting structure is a measured one from the Crystallography Open Database, with 1 atom in the primitive cell.", "A method without structure_from relaxed the crystal itself. Its time sums all of its runs on this crystal, with any search of magnetic orders. A method with structure_from starts from that ground state, whose runs its time leaves out, and so does one with relaxed_again_from, which then relaxes the crystal by its own method. Runs on elements and free atoms, which many crystals share, are mostly left out too. Machines differ, so like runs' times can differ severalfold. K-points are counted before symmetry."], "measured": [{"quantity": "Debye temperature", "value": 38, "conditions": "in the low-temperature limit", "source": "quoted by Chen and Sundman, Acta Materialia, 2001"}], "calculated": {"hybrid functionals": [{"method": "HSE06+D3, from the polycrystal's moduli", "program": "dft", "structure_from": "HSE06+D3", "calculation": "small strains in HSE06", "notes": ["The DFT code strained the relaxed crystal in HSE06+D3. Its stresses are corrected for a coarse k-mesh by runs of r²SCAN+rVV10.", "Those differ slightly, which adds to the error of any difference between the runs, and can by itself fail a check."], "caution": "Some of these results are doubtful; see the notes after them.", "values": {"Debye temperature": 45.6}, "minus_measured": {"Debye temperature": 7.6}, "vCPU_hours": 1.1, "longest_run": "HSE06+D3 single point for the elastic constants (1 atom, 9×9×9 k-mesh): 83 s on 16 vCPUs (Intel Xeon)", "notes_on_the_results": {"notes": ["r²SCAN has next to no gap there, so that correction is rough.", "With 729 k-points on the coarse mesh in place of 512, the bulk and shear moduli are 2.3 and 0.9 GPa, and single strains' stiffnesses move by up to 4%."]}}]}, "without_a_value": [{"methods": ["small strains in HSE06, on HSE06"], "why": "It ran, and gave no value of this that we count. Its report says: Hill's mean would give a bulk modulus of 2.0 GPa and a shear modulus of 0.6 GPa. Those may be far off, and don't count as results, since a strain in the proportions ε₁ = ε₂ = −0.5, ε₃ = 1 costs too little to tell whether the crystal is mechanically stable."}, {"methods": ["small strains in a hybrid, on HSEsol"], "why": "It ran, and gave no value of this that we count. Its report says: Hill's mean would give a bulk modulus of 2.1 GPa and a shear modulus of 0.7 GPa. Those may be far off, and don't count as results, since a strain in the proportions ε₁ = ε₂ = −0.5, ε₃ = 1 costs too little to tell whether the crystal is mechanically stable."}, {"methods": ["small strains in a hybrid, on PBE0"], "why": "It ran, and gave no value of this that we count. Its report says: Hill's mean would give a bulk modulus of 2.0 GPa and a shear modulus of 0.4 GPa. Those may be far off, and don't count as results, since a strain in the proportions ε₁ = ε₂ = −0.5, ε₃ = 1 costs too little to tell whether the crystal is mechanically stable."}, {"methods": ["small strains in a hybrid, on B3LYP"], "why": "It ran, and gave no value of this that we count. Its report says: The crystal is mechanically unstable, and has no moduli: a strain in the proportions ε₁ = ε₂ = −0.5, ε₃ = 1 lowers its energy. That strain's stiffness is so near zero that a small error could reverse this."}, {"methods": ["small strains in a hybrid, on r²SCANh"], "why": "It ran, and gave no value of this that we count. Its report says: Hill's mean would give a bulk modulus of 1.9 GPa and a shear modulus of 0.6 GPa. Those may be far off, and don't count as results, since a strain in the proportions ε₁ = ε₂ = −0.5, ε₃ = 1 costs too little to tell whether the crystal is mechanically stable."}, {"methods": ["small strains in a hybrid, on r²SCAN0"], "why": "It ran, and gave no value of this that we count. Its report says: No moduli are given, since a strain in the proportions ε₁ = ε₂ = −0.5, ε₃ = 1 costs too little to tell whether the crystal is mechanically stable."}]}